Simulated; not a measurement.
{"formula": "Li2S", "space_group": "Fm-3m", "property": "formation and cohesive energy", "units": {"formation energy": "eV per atom", "cohesive energy": "eV per atom"}, "notes": ["A measured enthalpy of formation is usually for about 298 K, and from the elements in their standard states. It includes zero-point motion and the heat that the compound and its elements take up from 0 K, which a calculated formation energy leaves out.", "The measured volume is a single paper's, mostly at room temperature, and other papers' can differ from it by 1 or 2%.", "The starting structure is a measured one from the Crystallography Open Database, with 3 atoms in the primitive cell.", "A method without structure_from relaxed the crystal itself. Its time sums all of its runs on this crystal, with any search of magnetic orders. A method with structure_from starts from that ground state, whose runs its time leaves out, and so does one with relaxed_again_from, which then relaxes the crystal by its own method. Runs on elements and free atoms, which many crystals share, are mostly left out too. Machines differ, so like runs' times can differ severalfold. K-points are counted before symmetry."], "measured": [{"quantity": "enthalpy of formation", "value": -1.525, "conditions": "at 298 K, from a table of selected values, taken here to be of the form with space group Fm-3m", "source": "assessed by Wagman et al., NBS Technical Note 270-8, 1981"}, {"quantity": "cohesive energy", "value": 3.58, "conditions": "as an enthalpy, which we made from the first enthalpy of formation above and the elements' measured enthalpies of atomisation at 298 K", "source": "for the elements, Cox et al., CODATA Key Values for Thermodynamics, 1989", "remark": "Vibrations, and the free atoms' spin–orbit coupling, usually put such a value below the cohesive energy that is calculated without them, most of all with light or with heavy elements."}], "calculated": {"learned potentials": [{"method": "MACE-MPA-0 (a learned potential that was trained on PBE), at its own relaxed structure and not DFT's", "program": "UPET 0.3.1; MACE 0.3.16; ASE 3.30", "values": {"formation energy": -1.337}, "minus_measured": {"formation energy": 0.188}, "vCPU_hours": 0.26, "longest_run": "The learned potentials MACE-MPA-0, PET-MAD, PET-OMat and PET-OMATPES, relaxation in each (32 atoms): 1.9 min on 4 vCPUs (AMD EPYC)", "time_is_shared_with": ["PET-MAD", "PET-OMATPES", "PET-OMat"]}, {"method": "PET-MAD (a learned potential that was trained on r²SCAN), at its own relaxed structure and not DFT's", "program": "UPET 0.3.1; MACE 0.3.16; ASE 3.30", "values": {"formation energy": -1.515}, "minus_measured": {"formation energy": 0.01}, "vCPU_hours": 0.26, "longest_run": "The learned potentials MACE-MPA-0, PET-MAD, PET-OMat and PET-OMATPES, relaxation in each (32 atoms): 1.9 min on 4 vCPUs (AMD EPYC)", "time_is_shared_with": ["PET-OMATPES", "PET-OMat", "MACE-MPA-0"]}, {"method": "PET-OMat (a learned potential that was trained on PBE), at its own relaxed structure and not DFT's", "program": "UPET 0.3.1; MACE 0.3.16; ASE 3.30", "values": {"formation energy": -1.352}, "minus_measured": {"formation energy": 0.173}, "vCPU_hours": 0.26, "longest_run": "The learned potentials MACE-MPA-0, PET-MAD, PET-OMat and PET-OMATPES, relaxation in each (32 atoms): 1.9 min on 4 vCPUs (AMD EPYC)", "time_is_shared_with": ["PET-MAD", "PET-OMATPES", "MACE-MPA-0"]}, {"method": "PET-OMATPES (a learned potential that was trained on r²SCAN), at its own relaxed structure and not DFT's", "program": "UPET 0.3.1; MACE 0.3.16; ASE 3.30", "values": {"formation energy": -1.53}, "minus_measured": {"formation energy": -0.005}, "vCPU_hours": 0.26, "longest_run": "The learned potentials MACE-MPA-0, PET-MAD, PET-OMat and PET-OMATPES, relaxation in each (32 atoms): 1.9 min on 4 vCPUs (AMD EPYC)", "time_is_shared_with": ["PET-MAD", "PET-OMat", "MACE-MPA-0"]}], "the local density approximation": [{"method": "LDA", "program": "our DFT code", "notes": ["Its PAW files were made for PBE, and in tests two programs' LDA formation energies typically differed by 0.01 eV per atom, and by 0.02 in oxides."], "values": {"formation energy": -1.428}, "minus_measured": {"formation energy": 0.097}, "volume_above_measured_percent": -7.9, "vCPU_hours": 0.026, "longest_run": "Our DFT code, LDA relaxation (3 atoms, 6×6×6 k-mesh, 4 steps): 4 s on 4 vCPUs (Intel Xeon)"}], "GGAs": [{"method": "BLYP", "program": "our DFT code", "values": {"formation energy": -1.501}, "minus_measured": {"formation energy": 0.024}, "volume_above_measured_percent": 2.1, "vCPU_hours": 0.019, "longest_run": "Our DFT code, BLYP single point (3 atoms, 6×6×6 k-mesh, spin-polarised): 4 s on 4 vCPUs (Intel Xeon)"}, {"method": "PBE", "program": "VASP 6.6.1", "values": {"formation energy": -1.354}, "minus_measured": {"formation energy": 0.171}, "volume_above_measured_percent": -0.7}, {"method": "PBE", "program": "our DFT code", "values": {"formation energy": -1.358}, "minus_measured": {"formation energy": 0.167}, "volume_above_measured_percent": -0.9, "vCPU_hours": 0.019, "longest_run": "Our DFT code, PBE relaxation (3 atoms, 6×6×6 k-mesh, 4 steps): 4 s on 4 vCPUs (Intel Xeon)"}, {"method": "PBEsol", "program": "our DFT code", "values": {"formation energy": -1.358}, "minus_measured": {"formation energy": 0.167}, "volume_above_measured_percent": -3.5, "vCPU_hours": 0.033, "longest_run": "Our DFT code, PBEsol single point with band energies (3 atoms, 6×6×6 k-mesh, bands at 6 k-points): 10 s on 4 vCPUs (Intel Xeon)"}, {"method": "PBEsol", "program": "VASP 6.6.1", "values": {"formation energy": -1.355}, "minus_measured": {"formation energy": 0.17}, "volume_above_measured_percent": -3.7}, {"method": "revPBE", "program": "our DFT code", "values": {"formation energy": -1.307}, "minus_measured": {"formation energy": 0.218}, "volume_above_measured_percent": 2.8, "vCPU_hours": 0.019, "longest_run": "Our DFT code, revPBE relaxation (3 atoms, 6×6×6 k-mesh, 4 steps): 4 s on 4 vCPUs (Intel Xeon)"}, {"method": "RPBE", "program": "our DFT code", "values": {"formation energy": -1.302}, "minus_measured": {"formation energy": 0.223}, "volume_above_measured_percent": 3.2, "vCPU_hours": 0.026, "longest_run": "Our DFT code, RPBE single point with band energies (3 atoms, 6×6×6 k-mesh, bands at 6 k-points): 7 s on 4 vCPUs (Intel Xeon)"}], "GGAs with dispersion forces": [{"method": "BEEF-vdW", "program": "VASP 6.6.1", "values": {"formation energy": -1.407}, "minus_measured": {"formation energy": 0.118}, "volume_above_measured_percent": -0.8}, {"method": "optB86b-vdW", "program": "VASP 6.6.1", "values": {"formation energy": -1.419}, "minus_measured": {"formation energy": 0.106}, "volume_above_measured_percent": -2.3}, {"method": "optB88-vdW", "program": "VASP 6.6.1", "values": {"formation energy": -1.49}, "minus_measured": {"formation energy": 0.035}, "volume_above_measured_percent": -1.9}, {"method": "PBE+D3", "program": "our DFT code", "values": {"formation energy": -1.446}, "minus_measured": {"formation energy": 0.079}, "volume_above_measured_percent": -7.8, "vCPU_hours": 0.028, "longest_run": "Our DFT code, PBE+D3 single point (3 atoms, 1,024 k-points): 6 s on 4 vCPUs (Intel Xeon)"}, {"method": "rev-vdW-DF2", "program": "VASP 6.6.1", "values": {"formation energy": -1.425}, "minus_measured": {"formation energy": 0.1}, "volume_above_measured_percent": -2.3}, {"method": "revPBE+D3", "program": "our DFT code", "values": {"formation energy": -1.491}, "minus_measured": {"formation energy": 0.034}, "volume_above_measured_percent": -11.3, "vCPU_hours": 0.037, "longest_run": "Our DFT code, revPBE+D3 single point with band energies (3 atoms, 6×6×6 k-mesh, bands at 17 k-points): 10 s on 4 vCPUs (Intel Xeon)"}, {"method": "rVV10", "program": "VASP 6.6.1", "values": {"formation energy": -1.441}, "minus_measured": {"formation energy": 0.084}, "volume_above_measured_percent": -1.4}, {"method": "vdW-DF-cx", "program": "VASP 6.6.1", "values": {"formation energy": -1.382}, "minus_measured": {"formation energy": 0.143}, "volume_above_measured_percent": -0.8}, {"method": "vdW-DF2", "program": "VASP 6.6.1", "values": {"formation energy": -1.575}, "minus_measured": {"formation energy": -0.05}, "volume_above_measured_percent": 1.5}, {"method": "vdW-DF3-opt2", "program": "VASP 6.6.1", "values": {"formation energy": -1.428}, "minus_measured": {"formation energy": 0.097}, "volume_above_measured_percent": -3.1}, {"method": "BEEF-vdW, with its ensemble's spread", "program": "VASP 6.6.1", "relaxed_again_from": "r²SCAN", "uncertainty_of_the_calculation": {"formation energy": 0.17}, "values": {"formation energy": -1.407}, "minus_measured": {"formation energy": 0.118}}], "meta-GGAs": [{"method": "LAK", "program": "VASP 6.6.1", "values": {"formation energy": -1.513}, "minus_measured": {"formation energy": 0.012}, "volume_above_measured_percent": -1.7}, {"method": "MS2", "program": "VASP 6.6.1", "values": {"formation energy": -1.465}, "minus_measured": {"formation energy": 0.06}, "volume_above_measured_percent": -4.3}, {"method": "r²SCAN", "program": "our DFT code", "values": {"formation energy": -1.511, "cohesive energy": 3.55}, "minus_measured": {"formation energy": 0.014, "cohesive energy": -0.03}, "volume_above_measured_percent": -1.7, "vCPU_hours": 0.021, "longest_run": "Our DFT code, r²SCAN single point with band energies (3 atoms, 6×6×6 k-mesh, bands at 5 k-points): 6 s on 4 vCPUs (Intel Xeon)"}, {"method": "r²SCAN", "program": "VASP 6.6.1", "values": {"formation energy": -1.514, "cohesive energy": 3.54}, "minus_measured": {"formation energy": 0.011, "cohesive energy": -0.04}, "volume_above_measured_percent": -1.7}, {"method": "r²SCAN", "program": "ABINIT 10.8.3", "values": {"formation energy": -1.516}, "minus_measured": {"formation energy": 0.009}, "volume_above_measured_percent": -1.4}, {"method": "r²SCAN+D3", "program": "our DFT code", "values": {"formation energy": -1.55}, "minus_measured": {"formation energy": -0.025}, "volume_above_measured_percent": -4.7, "vCPU_hours": 0.03, "longest_run": "Our DFT code, r²SCAN+D3 single point with band energies (3 atoms, 6×6×6 k-mesh, bands at 68 k-points): 5 s on 4 vCPUs (Intel Xeon)"}, {"method": "r²SCAN+D4", "program": "our DFT code", "values": {"formation energy": -1.518}, "minus_measured": {"formation energy": 0.007}, "volume_above_measured_percent": -2.7, "vCPU_hours": 0.027, "longest_run": "Our DFT code, r²SCAN+D4 single point with band energies (3 atoms, 6×6×6 k-mesh, bands at 5 k-points): 8 s on 4 vCPUs (Intel Xeon)"}, {"method": "r²SCAN+rVV10", "program": "our DFT code", "values": {"formation energy": -1.511, "cohesive energy": 3.62}, "minus_measured": {"formation energy": 0.014, "cohesive energy": 0.04}, "volume_above_measured_percent": -2.6, "vCPU_hours": 0.029, "longest_run": "Our DFT code, r²SCAN+rVV10 single point (3 atoms, 9×9×9 k-mesh): 7 s on 4 vCPUs (Intel Xeon)"}, {"method": "SCAN", "program": "VASP 6.6.1", "values": {"formation energy": -1.535}, "minus_measured": {"formation energy": -0.01}, "volume_above_measured_percent": -2.1}], "hybrid functionals": [{"method": "B3LYP", "program": "our DFT code", "values": {"formation energy": -1.599}, "minus_measured": {"formation energy": -0.074}, "volume_above_measured_percent": -0.1, "vCPU_hours": 0.073, "longest_run": "Our DFT code, B3LYP relaxation (3 atoms, 4×4×4 k-mesh, 5 steps): 6 s on 16 vCPUs (AMD EPYC)"}, {"method": "HSE06", "program": "our DFT code", "values": {"formation energy": -1.459}, "minus_measured": {"formation energy": 0.066}, "volume_above_measured_percent": -2.5, "vCPU_hours": 0.08, "longest_run": "Our DFT code, HSE06 relaxation (3 atoms, 4×4×4 k-mesh, 4 steps): 8 s on 16 vCPUs (AMD EPYC)"}, {"method": "HSE06", "program": "VASP 6.6.1", "values": {"formation energy": -1.454}, "minus_measured": {"formation energy": 0.071}, "volume_above_measured_percent": -2.0}, {"method": "HSE06+D3", "program": "our DFT code", "values": {"formation energy": -1.566}, "minus_measured": {"formation energy": -0.041}, "volume_above_measured_percent": -9.9, "vCPU_hours": 0.1, "longest_run": "Our DFT code, HSE06+D3 relaxation (3 atoms, 4×4×4 k-mesh, 5 steps): 9 s on 16 vCPUs (Intel Xeon)"}, {"method": "HSEsol", "program": "our DFT code", "values": {"formation energy": -1.469}, "minus_measured": {"formation energy": 0.056}, "volume_above_measured_percent": -4.2, "vCPU_hours": 0.1, "longest_run": "Our DFT code, HSEsol single point with band energies (3 atoms, 5×5×5 k-mesh, bands at 2 k-points): 12 s on 16 vCPUs (AMD EPYC)"}, {"method": "PBE0", "program": "our DFT code", "values": {"formation energy": -1.471}, "minus_measured": {"formation energy": 0.054}, "volume_above_measured_percent": -2.5, "vCPU_hours": 0.08, "longest_run": "Our DFT code, PBE0 relaxation (3 atoms, 4×4×4 k-mesh, 4 steps): 8 s on 16 vCPUs (AMD EPYC)"}, {"method": "r²SCAN0", "program": "our DFT code", "values": {"formation energy": -1.569}, "minus_measured": {"formation energy": -0.044}, "volume_above_measured_percent": -2.7, "vCPU_hours": 0.072, "longest_run": "Our DFT code, r²SCAN0 relaxation (3 atoms, 4×4×4 k-mesh, 4 steps): 6 s on 16 vCPUs (AMD EPYC)"}, {"method": "r²SCANh", "program": "our DFT code", "values": {"formation energy": -1.535}, "minus_measured": {"formation energy": -0.01}, "volume_above_measured_percent": -2.0, "vCPU_hours": 0.056, "longest_run": "Our DFT code, r²SCAN single point (3 atoms, 6×6×6 k-mesh, spin-polarised): 4 s on 4 vCPUs (Intel Xeon)"}], "the RPA": [{"method": "RPA", "program": "VASP 6.6.1", "structure_from": "r²SCAN", "uncertainty_of_the_calculation": {"formation energy": 0.03, "cohesive energy": 0.05}, "notes": ["The RPA's orbitals, r²SCAN's and not PBEsol's, were chosen here partly because they matched measured energies and volumes slightly better, in tests that may have included this crystal."], "values": {"formation energy": -1.55, "cohesive energy": 3.41}, "minus_measured": {"formation energy": -0.03, "cohesive energy": -0.17}}], "quantum Monte Carlo and coupled clusters": [{"method": "AFQMC", "program": "Our DFT code; VASP 6.6.1", "structure_from": "r²SCAN", "uncertainty_of_the_calculation": {"cohesive energy": 0.06}, "notes": ["Our DFT code calculated the energy by auxiliary-field quantum Monte Carlo (AFQMC) for the structure that r²SCAN relaxed, in a supercell of 12 atoms at one k-point, with a basis made from PBEsol's orbitals. VASP carried it to the infinite crystal by the random-phase approximation (RPA) on Hartree–Fock orbitals."], "values": {"cohesive energy": 3.65}, "minus_measured": {"cohesive energy": 0.07}}, {"method": "diffusion Monte Carlo", "program": "QMCPACK 4.4.0; Quantum ESPRESSO 7.5", "structure_from": "r²SCAN", "uncertainty_of_the_calculation": {"cohesive energy": 0.07}, "values": {"cohesive energy": 3.58}, "minus_measured": {"cohesive energy": 0.0}}]}, "without_a_value": [{"methods": ["AM05 in VASP"], "why": "It ran, and gave no value of this that we count. Its report says: Elemental S couldn't be calculated in AM05, so there is no formation energy."}, {"methods": ["revTPSS in VASP"], "why": "Our set-up doesn't run it."}, {"methods": ["r²SCAN-L in VASP"], "why": "Our set-up doesn't run it."}, {"methods": ["OFR2 in VASP"], "why": "Our set-up doesn't run it."}]}